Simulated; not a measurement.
{"formula": "AgBr", "space_group": "Fm-3m", "property": "cell", "units": {"volume": "Å³ per atom", "a": "Å"}, "notes": ["The measured volume is a single paper's, mostly at room temperature, and other papers' can differ from it by 1 or 2%.", "A calculated cell leaves out zero-point and thermal expansion, unless its method names them.", "The starting structure is a measured one from the Crystallography Open Database, with 2 atoms in the primitive cell.", "A method without structure_from relaxed the crystal itself. Its time sums all of its runs on this crystal, with any search of magnetic orders. A method with structure_from starts from that ground state, whose runs its time leaves out, and so does one with relaxed_again_from, which then relaxes the crystal by its own method. Runs on elements and free atoms, which many crystals share, are mostly left out too. Machines differ, so like runs' times can differ severalfold. K-points are counted before symmetry."], "measured": [{"quantity": "volume", "value": 24.04, "conditions": "at an unlisted temperature", "source": "Hull and Keen, Physical Review B, 1999; COD 9011682"}, {"quantity": "a", "value": 5.772, "conditions": "at an unlisted temperature", "source": "Hull and Keen, Physical Review B, 1999; COD 9011682"}], "calculated": {"learned potentials": [{"method": "MACE-MPA-0 (a learned potential that was trained on PBE), at its own relaxed structure and not DFT's", "program": "UPET 0.3.1; MACE 0.3.16; ASE 3.30", "calculation": "a look by learned potentials", "values": {"volume": 25.02}, "minus_measured": {"volume": 0.98}, "vCPU_hours": 0.3, "longest_run": "The learned potentials MACE-MPA-0, PET-MAD, PET-OMat and PET-OMATPES, relaxation in each (7 atoms): 33 s on 4 vCPUs (AMD EPYC)", "time_is_shared_with": ["PET-MAD", "PET-OMATPES", "PET-OMat"]}, {"method": "PET-MAD (a learned potential that was trained on r²SCAN), at its own relaxed structure and not DFT's", "program": "UPET 0.3.1; MACE 0.3.16; ASE 3.30", "calculation": "a look by learned potentials", "values": {"volume": 24.33}, "minus_measured": {"volume": 0.29}, "vCPU_hours": 0.3, "longest_run": "The learned potentials MACE-MPA-0, PET-MAD, PET-OMat and PET-OMATPES, relaxation in each (7 atoms): 33 s on 4 vCPUs (AMD EPYC)", "time_is_shared_with": ["PET-OMATPES", "PET-OMat", "MACE-MPA-0"]}, {"method": "PET-OMat (a learned potential that was trained on PBE), at its own relaxed structure and not DFT's", "program": "UPET 0.3.1; MACE 0.3.16; ASE 3.30", "calculation": "a look by learned potentials", "values": {"volume": 24.85}, "minus_measured": {"volume": 0.81}, "vCPU_hours": 0.3, "longest_run": "The learned potentials MACE-MPA-0, PET-MAD, PET-OMat and PET-OMATPES, relaxation in each (7 atoms): 33 s on 4 vCPUs (AMD EPYC)", "time_is_shared_with": ["PET-MAD", "PET-OMATPES", "MACE-MPA-0"]}, {"method": "PET-OMATPES (a learned potential that was trained on r²SCAN), at its own relaxed structure and not DFT's", "program": "UPET 0.3.1; MACE 0.3.16; ASE 3.30", "calculation": "a look by learned potentials", "values": {"volume": 24.22}, "minus_measured": {"volume": 0.18}, "vCPU_hours": 0.3, "longest_run": "The learned potentials MACE-MPA-0, PET-MAD, PET-OMat and PET-OMATPES, relaxation in each (7 atoms): 33 s on 4 vCPUs (AMD EPYC)", "time_is_shared_with": ["PET-MAD", "PET-OMat", "MACE-MPA-0"]}], "the local density approximation": [{"method": "LDA", "program": "our DFT code", "values": {"volume": 21.77, "a": 5.585}, "minus_measured": {"volume": -2.27, "a": -0.187}, "volume_above_measured_percent": -9.4, "vCPU_hours": 0.018, "longest_run": "Our DFT code, LDA single point (4 atoms, 256 k-points, spin-polarised, light settings): 5 s on 4 vCPUs (Intel Xeon)"}], "GGAs": [{"method": "AM05", "program": "VASP 6.6.1", "values": {"volume": 23.23, "a": 5.706}, "minus_measured": {"volume": -0.81, "a": -0.066}, "volume_above_measured_percent": -3.4}, {"method": "BLYP", "program": "our DFT code", "values": {"volume": 27.1, "a": 6.008}, "minus_measured": {"volume": 3.06, "a": 0.236}, "volume_above_measured_percent": 12.8, "vCPU_hours": 0.01, "longest_run": "Our DFT code, BLYP relaxation (2 atoms, 7×7×7 k-mesh, 5 steps): 2 s on 4 vCPUs (Intel Xeon)"}, {"method": "PBE", "program": "VASP 6.6.1", "values": {"volume": 24.9, "a": 5.84}, "minus_measured": {"volume": 0.86, "a": 0.068}, "volume_above_measured_percent": 3.6}, {"method": "PBE", "program": "our DFT code", "values": {"volume": 24.91, "a": 5.841}, "minus_measured": {"volume": 0.87, "a": 0.069}, "volume_above_measured_percent": 3.6, "vCPU_hours": 0.01, "longest_run": "Our DFT code, PBE relaxation (2 atoms, 7×7×7 k-mesh, 4 steps): 2 s on 4 vCPUs (Intel Xeon)"}, {"method": "PBEsol", "program": "our DFT code", "values": {"volume": 22.84, "a": 5.675}, "minus_measured": {"volume": -1.2, "a": -0.097}, "volume_above_measured_percent": -5.0, "vCPU_hours": 0.011, "longest_run": "Our DFT code, PBEsol relaxation (2 atoms, 7×7×7 k-mesh, 5 steps): 2 s on 4 vCPUs (Intel Xeon)"}, {"method": "PBEsol", "program": "VASP 6.6.1", "values": {"volume": 22.86, "a": 5.676}, "minus_measured": {"volume": -1.18, "a": -0.096}, "volume_above_measured_percent": -4.9}, {"method": "revPBE", "program": "our DFT code", "values": {"volume": 26.31, "a": 5.948}, "minus_measured": {"volume": 2.27, "a": 0.176}, "volume_above_measured_percent": 9.4, "vCPU_hours": 0.016, "longest_run": "Our DFT code, revPBE relaxation (2 atoms, 7×7×7 k-mesh, 3 steps): 4 s on 4 vCPUs (Intel Xeon)"}, {"method": "RPBE", "program": "our DFT code", "values": {"volume": 26.93, "a": 5.995}, "minus_measured": {"volume": 2.89, "a": 0.223}, "volume_above_measured_percent": 12.0, "vCPU_hours": 0.018, "longest_run": "Our DFT code, RPBE relaxation (2 atoms, 7×7×7 k-mesh, 6 steps): 7 s on 4 vCPUs (Intel Xeon)"}], "GGAs with dispersion forces": [{"method": "BEEF-vdW", "program": "VASP 6.6.1", "values": {"volume": 26.21, "a": 5.941}, "minus_measured": {"volume": 2.17, "a": 0.169}, "volume_above_measured_percent": 9.0}, {"method": "optB86b-vdW", "program": "VASP 6.6.1", "values": {"volume": 23.77, "a": 5.75}, "minus_measured": {"volume": -0.27, "a": -0.022}, "volume_above_measured_percent": -1.1}, {"method": "optB88-vdW", "program": "VASP 6.6.1", "values": {"volume": 24.41, "a": 5.802}, "minus_measured": {"volume": 0.37, "a": 0.03}, "volume_above_measured_percent": 1.6}, {"method": "PBE+D3", "program": "our DFT code", "values": {"volume": 23.54, "a": 5.732}, "minus_measured": {"volume": -0.5, "a": -0.04}, "volume_above_measured_percent": -2.1, "vCPU_hours": 0.011, "longest_run": "Our DFT code, PBE+D3 relaxation (2 atoms, 7×7×7 k-mesh, 4 steps): 2 s on 4 vCPUs (Intel Xeon)"}, {"method": "rev-vdW-DF2", "program": "VASP 6.6.1", "values": {"volume": 23.93, "a": 5.763}, "minus_measured": {"volume": -0.11, "a": -0.009}, "volume_above_measured_percent": -0.5}, {"method": "revPBE+D3", "program": "our DFT code", "values": {"volume": 23.3, "a": 5.713}, "minus_measured": {"volume": -0.74, "a": -0.059}, "volume_above_measured_percent": -3.1, "vCPU_hours": 0.021, "longest_run": "Our DFT code, revPBE+D3 relaxation (2 atoms, 7×7×7 k-mesh, 6 steps): 4 s on 4 vCPUs (Intel Xeon)"}, {"method": "rVV10", "program": "VASP 6.6.1", "values": {"volume": 24.93, "a": 5.843}, "minus_measured": {"volume": 0.89, "a": 0.071}, "volume_above_measured_percent": 3.7}, {"method": "vdW-DF-cx", "program": "VASP 6.6.1", "values": {"volume": 23.24, "a": 5.708}, "minus_measured": {"volume": -0.8, "a": -0.064}, "volume_above_measured_percent": -3.3}, {"method": "vdW-DF2", "program": "VASP 6.6.1", "values": {"volume": 27.54, "a": 6.04}, "minus_measured": {"volume": 3.5, "a": 0.268}, "volume_above_measured_percent": 14.6}, {"method": "vdW-DF3-opt2", "program": "VASP 6.6.1", "values": {"volume": 23.67, "a": 5.743}, "minus_measured": {"volume": -0.37, "a": -0.029}, "volume_above_measured_percent": -1.5}], "meta-GGAs": [{"method": "LAK", "program": "VASP 6.6.1", "values": {"volume": 26.19, "a": 5.939}, "minus_measured": {"volume": 2.15, "a": 0.167}, "volume_above_measured_percent": 8.9}, {"method": "MS2", "program": "VASP 6.6.1", "values": {"volume": 23.84, "a": 5.756}, "minus_measured": {"volume": -0.2, "a": -0.016}, "volume_above_measured_percent": -0.8}, {"method": "OFR2", "program": "VASP 6.6.1", "values": {"volume": 23.13, "a": 5.698}, "minus_measured": {"volume": -0.91, "a": -0.074}, "volume_above_measured_percent": -3.8}, {"method": "revTPSS", "program": "VASP 6.6.1", "values": {"volume": 23.74, "a": 5.748}, "minus_measured": {"volume": -0.3, "a": -0.024}, "volume_above_measured_percent": -1.2}, {"method": "r²SCAN", "program": "our DFT code", "values": {"volume": 24.2, "a": 5.785}, "minus_measured": {"volume": 0.16, "a": 0.013}, "volume_above_measured_percent": 0.7, "vCPU_hours": 0.019, "longest_run": "Our DFT code, r²SCAN relaxation (2 atoms, 6×6×6 k-mesh, 4 steps): 4 s on 4 vCPUs (Intel Xeon 6975P-C)"}, {"method": "r²SCAN", "program": "VASP 6.6.1", "values": {"volume": 24.2, "a": 5.785}, "minus_measured": {"volume": 0.16, "a": 0.013}, "volume_above_measured_percent": 0.7}, {"method": "r²SCAN", "program": "ABINIT 10.8.3", "values": {"volume": 24.2, "a": 5.785}, "minus_measured": {"volume": 0.16, "a": 0.013}, "volume_above_measured_percent": 0.7}, {"method": "r²SCAN+D3", "program": "our DFT code", "values": {"volume": 23.64, "a": 5.74}, "minus_measured": {"volume": -0.4, "a": -0.032}, "volume_above_measured_percent": -1.7, "vCPU_hours": 0.014, "longest_run": "Our DFT code, r²SCAN+D3 single point (2 atoms, 6×6×6 k-mesh, spin-polarised): 2 s on 4 vCPUs (Intel Xeon)"}, {"method": "r²SCAN+D4", "program": "our DFT code", "values": {"volume": 23.8, "a": 5.753}, "minus_measured": {"volume": -0.24, "a": -0.019}, "volume_above_measured_percent": -1.0, "vCPU_hours": 0.018, "longest_run": "Our DFT code, r²SCAN+D4 relaxation (2 atoms, 6×6×6 k-mesh, 4 steps): 6 s on 4 vCPUs (Intel Xeon)"}, {"method": "r²SCAN+rVV10", "program": "our DFT code", "values": {"volume": 23.57, "a": 5.735}, "minus_measured": {"volume": -0.47, "a": -0.037}, "volume_above_measured_percent": -1.9, "vCPU_hours": 0.034, "longest_run": "Our DFT code, r²SCAN+rVV10 relaxation (2 atoms, 6×6×6 k-mesh, 6 steps): 11 s on 4 vCPUs (Intel Xeon)"}, {"method": "r²SCAN-L", "program": "VASP 6.6.1", "values": {"volume": 24.6, "a": 5.817}, "minus_measured": {"volume": 0.56, "a": 0.045}, "volume_above_measured_percent": 2.3}, {"method": "SCAN", "program": "VASP 6.6.1", "values": {"volume": 23.99, "a": 5.768}, "minus_measured": {"volume": -0.05, "a": -0.004}, "volume_above_measured_percent": -0.2}, {"method": "r²SCAN, at 300 K with vibrations", "program": "Our DFT code; the learned potential PET-OMAD; the learned potential PET-MAD; the learned potential PET-OMat", "structure_from": "r²SCAN", "calculation": "quasi-harmonic phonons", "notes": ["Learned potentials only chose its wavevectors and screened its stability."], "values": {"volume": 24.89}, "details": {"volume": "and 24.20 without them"}, "minus_measured": {"volume": 0.85}, "vCPU_hours": 0.48, "longest_run": "Our DFT code, r²SCAN single point (8 atoms, 120 k-points): 35 s on 4 vCPUs (Intel Xeon)"}], "hybrid functionals": [{"method": "B3LYP", "program": "our DFT code", "values": {"volume": 26.54, "a": 5.966}, "minus_measured": {"volume": 2.5, "a": 0.194}, "volume_above_measured_percent": 10.4, "vCPU_hours": 0.1, "longest_run": "Our DFT code, B3LYP relaxation (2 atoms, 5×5×5 k-mesh, 4 steps): 10 s on 16 vCPUs (Intel Xeon)"}, {"method": "HSE06", "program": "our DFT code", "values": {"volume": 24.85, "a": 5.836}, "minus_measured": {"volume": 0.81, "a": 0.064}, "volume_above_measured_percent": 3.4, "vCPU_hours": 0.4, "longest_run": "Our DFT code, HSE06 relaxation (2 atoms, 5×5×5 k-mesh, 3 steps): 79 s on 16 vCPUs (Intel Xeon)"}, {"method": "HSE06", "program": "VASP 6.6.1", "values": {"volume": 24.87, "a": 5.838}, "minus_measured": {"volume": 0.83, "a": 0.066}, "volume_above_measured_percent": 3.5}, {"method": "HSE06+D3", "program": "our DFT code", "values": {"volume": 23.21, "a": 5.705}, "minus_measured": {"volume": -0.83, "a": -0.067}, "volume_above_measured_percent": -3.4, "vCPU_hours": 0.099, "longest_run": "Our DFT code, r²SCAN+rVV10 relaxation (2 atoms, 6×6×6 k-mesh, 6 steps): 11 s on 4 vCPUs (Intel Xeon)"}, {"method": "HSEsol", "program": "our DFT code", "values": {"volume": 23.28, "a": 5.711}, "minus_measured": {"volume": -0.76, "a": -0.061}, "volume_above_measured_percent": -3.1, "vCPU_hours": 0.52, "longest_run": "Our DFT code, HSEsol relaxation (2 atoms, 5×5×5 k-mesh, 4 steps): 1.8 min on 16 vCPUs (Intel Xeon)"}, {"method": "PBE0", "program": "our DFT code", "values": {"volume": 24.73, "a": 5.827}, "minus_measured": {"volume": 0.69, "a": 0.055}, "volume_above_measured_percent": 2.9, "vCPU_hours": 0.24, "longest_run": "Our DFT code, PBE0 relaxation (2 atoms, 5×5×5 k-mesh, 4 steps): 43 s on 16 vCPUs (Intel Xeon)"}, {"method": "r²SCAN0", "program": "our DFT code", "values": {"volume": 24.37, "a": 5.799}, "minus_measured": {"volume": 0.33, "a": 0.027}, "volume_above_measured_percent": 1.4, "vCPU_hours": 0.31, "longest_run": "Our DFT code, r²SCAN0 single point with band energies (2 atoms, 7×7×7 k-mesh, bands at 2 k-points): 38 s on 16 vCPUs (Intel Xeon)"}, {"method": "r²SCANh", "program": "our DFT code", "values": {"volume": 24.28, "a": 5.792}, "minus_measured": {"volume": 0.24, "a": 0.02}, "volume_above_measured_percent": 1.0, "vCPU_hours": 0.14, "longest_run": "Our DFT code, r²SCANh relaxation (2 atoms, 5×5×5 k-mesh, 3 steps): 22 s on 16 vCPUs (Intel Xeon)"}], "quantum Monte Carlo and coupled clusters": [{"method": "AFQMC", "program": "Our DFT code; VASP 6.6.1", "structure_from": "r²SCAN", "calculation": "AFQMC on the volume", "qualified_as": {"volume": "in a supercell of 8 atoms, carried to the infinite crystal by the RPA"}, "uncertainty_of_the_calculation": {"volume": 0.5}, "notes": ["Our DFT code calculated the energy by auxiliary-field quantum Monte Carlo (AFQMC) at 21.90, 24.20 and 26.75 Å³ per atom, in a supercell of 8 atoms at one k-point, with a basis made from PBEsol's orbitals. VASP carried it to the infinite crystal by the random-phase approximation (RPA) on Hartree–Fock orbitals."], "values": {"volume": 23.9}, "minus_measured": {"volume": -0.14}}]}}